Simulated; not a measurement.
{"formula": "TlCl", "space_group": "Pm-3m", "property": "sound and Debye temperature", "units": {"Debye temperature": "K"}, "notes": ["The starting structure is a measured one from the Crystallography Open Database, with 2 atoms in the primitive cell.", "A method without structure_from relaxed the crystal itself. Its time sums all of its runs on this crystal, with any search of magnetic orders. A method with structure_from starts from that ground state, whose runs its time leaves out, and so does one with relaxed_again_from, which then relaxes the crystal by its own method. Runs on elements and free atoms, which many crystals share, are mostly left out too. Machines differ, so like runs' times can differ severalfold. K-points are counted before symmetry."], "measured": [{"quantity": "Debye temperature", "value": 141, "conditions": "for 0 K, from measurements at 150 to 300 K, from the elastic constants", "source": "Gluyas et al., Journal of Physics C: Solid State Physics, 1975"}], "calculated": {"hybrid functionals": [{"method": "B3LYP, from the polycrystal's moduli", "program": "dft", "structure_from": "B3LYP", "calculation": "small strains in a hybrid", "notes": ["The DFT code strained the relaxed crystal in B3LYP. Its stresses are corrected for a coarse k-mesh by runs of r²SCAN."], "values": {"Debye temperature": 99.5}, "minus_measured": {"Debye temperature": -41.5}, "vCPU_hours": 0.094, "longest_run": "B3LYP relaxation in a fixed cell for the elastic constants (2 atoms, 54 k-points, 1 step): 9 s on 16 vCPUs (AMD EPYC)"}, {"method": "HSE06, from the polycrystal's moduli", "program": "dft", "structure_from": "HSE06", "calculation": "small strains in HSE06", "notes": ["The DFT code strained the relaxed crystal in HSE06. Its stresses are corrected for a coarse k-mesh by runs of r²SCAN."], "values": {"Debye temperature": 121}, "minus_measured": {"Debye temperature": -20}, "vCPU_hours": 0.093, "longest_run": "r²SCAN single point for the elastic constants (2 atoms, 500 k-points): 13 s on 4 vCPUs (Intel Xeon)"}, {"method": "HSEsol, from the polycrystal's moduli", "program": "dft", "structure_from": "HSEsol", "calculation": "small strains in a hybrid", "notes": ["The DFT code strained the relaxed crystal in HSEsol. Its stresses are corrected for a coarse k-mesh by runs of r²SCAN."], "values": {"Debye temperature": 139}, "minus_measured": {"Debye temperature": -2}, "vCPU_hours": 0.091, "longest_run": "HSEsol relaxation in a fixed cell for the elastic constants (2 atoms, 5×5×5 k-mesh, 1 step): 10 s on 16 vCPUs (AMD EPYC)"}, {"method": "PBE0, from the polycrystal's moduli", "program": "dft", "structure_from": "PBE0", "calculation": "small strains in a hybrid", "notes": ["The DFT code strained the relaxed crystal in PBE0. Its stresses are corrected for a coarse k-mesh by runs of r²SCAN."], "values": {"Debye temperature": 124}, "minus_measured": {"Debye temperature": -17}, "vCPU_hours": 0.1, "longest_run": "PBE0 relaxation in a fixed cell for the elastic constants (2 atoms, 5×5×5 k-mesh, 1 step): 12 s on 16 vCPUs (AMD EPYC)"}, {"method": "r²SCAN0, from the polycrystal's moduli", "program": "dft", "structure_from": "r²SCAN0", "calculation": "small strains in a hybrid", "notes": ["The DFT code strained the relaxed crystal in r²SCAN0. Its stresses are corrected for a coarse k-mesh by runs of r²SCAN."], "values": {"Debye temperature": 138}, "minus_measured": {"Debye temperature": -3}, "vCPU_hours": 0.18, "longest_run": "r²SCAN0 relaxation in a fixed cell for the elastic constants (2 atoms, 5×5×5 k-mesh, 1 step): 20 s on 16 vCPUs (AMD EPYC)"}, {"method": "r²SCANh, from the polycrystal's moduli", "program": "dft", "structure_from": "r²SCANh", "calculation": "small strains in a hybrid", "notes": ["The DFT code strained the relaxed crystal in r²SCANh. Its stresses are corrected for a coarse k-mesh by runs of r²SCAN."], "values": {"Debye temperature": 138}, "minus_measured": {"Debye temperature": -3}, "vCPU_hours": 0.18, "longest_run": "r²SCANh relaxation in a fixed cell for the elastic constants (2 atoms, 5×5×5 k-mesh, 1 step): 20 s on 16 vCPUs (AMD EPYC)"}]}}